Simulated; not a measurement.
{"formula": "C", "space_group": "Fd-3m", "property": "optical phonons", "units": {"highest phonon at Γ without LO–TO splitting": "cm⁻¹"}, "notes": ["A measured frequency includes anharmonicity, which a harmonic one leaves out, and a mode that the measurement doesn't see can lie higher.", "The starting structure is a measured one from the Crystallography Open Database, with 2 atoms in the primitive cell.", "A method without structure_from relaxed the crystal itself. Its time sums all of its runs on this crystal, with any search of magnetic orders. A method with structure_from starts from that ground state, whose runs its time leaves out, and so does one with relaxed_again_from, which then relaxes the crystal by its own method. Runs on elements and free atoms, which many crystals share, are mostly left out too. Machines differ, so like runs' times can differ severalfold. K-points are counted before symmetry."], "measured": [{"quantity": "highest zone-centre phonon that isn't an LO mode", "value": 1332, "conditions": "roughly, by Raman scattering, on a single crystal", "source": "Guzman et al., arXiv:2206.12000, 2022"}], "calculated": {"learned potentials": [{"method": "PET-MAD, harmonic, on a structure that the potential relaxed and DFT didn't", "program": "the learned potential PET-MAD", "relaxed_again_from": "r²SCAN", "calculation": "harmonic phonons in a learned potential", "values": {"highest phonon at Γ without LO–TO splitting": 1262}, "minus_measured": {"highest phonon at Γ without LO–TO splitting": -70}, "vCPU_hours": 0.033, "longest_run": "phonopy, phonon spectrum and thermal properties from given force constants (2 atoms): 2 s on 4 vCPUs (Intel Xeon)"}, {"method": "PET-OMAD, harmonic, on a structure that the potential relaxed and DFT didn't", "program": "the learned potential PET-OMAD", "relaxed_again_from": "r²SCAN", "calculation": "harmonic phonons in a learned potential", "values": {"highest phonon at Γ without LO–TO splitting": 1279}, "minus_measured": {"highest phonon at Γ without LO–TO splitting": -53}, "vCPU_hours": 0.031, "longest_run": "phonopy, phonon spectrum and thermal properties from given force constants (2 atoms): 2 s on 4 vCPUs (Intel Xeon)"}, {"method": "PET-OMat, harmonic, on a structure that the potential relaxed and DFT didn't", "program": "the learned potential PET-OMat", "relaxed_again_from": "r²SCAN", "calculation": "harmonic phonons in a learned potential", "values": {"highest phonon at Γ without LO–TO splitting": 1245}, "minus_measured": {"highest phonon at Γ without LO–TO splitting": -87}, "vCPU_hours": 0.029, "longest_run": "phonopy, phonon spectrum and thermal properties from given force constants (2 atoms): 2 s on 4 vCPUs (Intel Xeon)"}], "the local density approximation": [{"method": "LDA", "program": "our DFT code", "structure_from": "LDA", "calculation": "lattice dynamics at Γ", "values": {"highest phonon at Γ without LO–TO splitting": 1323}, "minus_measured": {"highest phonon at Γ without LO–TO splitting": -9}, "vCPU_hours": 0.0011, "longest_run": "Our DFT code, LDA DFPT Γ-point phonons with their ground state (2 atoms, 9×9×9 k-mesh): 1 s on 4 vCPUs (Intel Xeon)"}], "GGAs": [{"method": "AM05", "program": "VASP 6.6.1", "structure_from": "AM05", "calculation": "lattice dynamics at Γ", "values": {"highest phonon at Γ without LO–TO splitting": 1313}, "minus_measured": {"highest phonon at Γ without LO–TO splitting": -19}}, {"method": "BLYP", "program": "our DFT code", "structure_from": "BLYP", "calculation": "lattice dynamics at Γ", "values": {"highest phonon at Γ without LO–TO splitting": 1261}, "minus_measured": {"highest phonon at Γ without LO–TO splitting": -71}, "vCPU_hours": 0.0011, "longest_run": "Our DFT code, BLYP DFPT Γ-point phonons with their ground state (2 atoms, 9×9×9 k-mesh): 1 s on 4 vCPUs (Intel Xeon)"}, {"method": "PBE", "program": "our DFT code", "structure_from": "PBE", "calculation": "lattice dynamics at Γ", "values": {"highest phonon at Γ without LO–TO splitting": 1290}, "minus_measured": {"highest phonon at Γ without LO–TO splitting": -42}, "vCPU_hours": 0.0011, "longest_run": "Our DFT code, PBE DFPT Γ-point phonons with their ground state (2 atoms, 9×9×9 k-mesh): 1 s on 4 vCPUs (Intel Xeon)"}, {"method": "PBEsol", "program": "our DFT code", "structure_from": "PBEsol", "calculation": "lattice dynamics at Γ", "values": {"highest phonon at Γ without LO–TO splitting": 1306}, "minus_measured": {"highest phonon at Γ without LO–TO splitting": -26}, "vCPU_hours": 0.0022, "longest_run": "Our DFT code, PBEsol DFPT Γ-point phonons with their ground state (2 atoms, 9×9×9 k-mesh): 2 s on 4 vCPUs (Intel Xeon)"}, {"method": "revPBE", "program": "our DFT code", "structure_from": "revPBE", "calculation": "lattice dynamics at Γ", "values": {"highest phonon at Γ without LO–TO splitting": 1281}, "minus_measured": {"highest phonon at Γ without LO–TO splitting": -51}, "vCPU_hours": 0.0011, "longest_run": "Our DFT code, revPBE DFPT Γ-point phonons with their ground state (2 atoms, 9×9×9 k-mesh): 1 s on 4 vCPUs (Intel Xeon)"}, {"method": "RPBE", "program": "our DFT code", "structure_from": "RPBE", "calculation": "lattice dynamics at Γ", "values": {"highest phonon at Γ without LO–TO splitting": 1278}, "minus_measured": {"highest phonon at Γ without LO–TO splitting": -54}, "vCPU_hours": 0.0011, "longest_run": "Our DFT code, RPBE DFPT Γ-point phonons with their ground state (2 atoms, 9×9×9 k-mesh): 1 s on 4 vCPUs (Intel Xeon)"}], "GGAs with dispersion forces": [{"method": "BEEF-vdW", "program": "VASP 6.6.1", "structure_from": "BEEF-vdW", "calculation": "lattice dynamics at Γ", "values": {"highest phonon at Γ without LO–TO splitting": 1299}, "minus_measured": {"highest phonon at Γ without LO–TO splitting": -33}}, {"method": "optB86b-vdW", "program": "VASP 6.6.1", "structure_from": "optB86b-vdW", "calculation": "lattice dynamics at Γ", "values": {"highest phonon at Γ without LO–TO splitting": 1295}, "minus_measured": {"highest phonon at Γ without LO–TO splitting": -37}}, {"method": "optB88-vdW", "program": "VASP 6.6.1", "structure_from": "optB88-vdW", "calculation": "lattice dynamics at Γ", "values": {"highest phonon at Γ without LO–TO splitting": 1288}, "minus_measured": {"highest phonon at Γ without LO–TO splitting": -44}}, {"method": "PBE+D3", "program": "our DFT code", "structure_from": "PBE+D3", "calculation": "lattice dynamics at Γ", "values": {"highest phonon at Γ without LO–TO splitting": 1306}, "minus_measured": {"highest phonon at Γ without LO–TO splitting": -26}, "vCPU_hours": 0.0033, "longest_run": "Our DFT code, PBE+D3 DFPT Γ-point phonons with their ground state (2 atoms, 9×9×9 k-mesh): 3 s on 4 vCPUs (Intel Xeon)"}, {"method": "rev-vdW-DF2", "program": "VASP 6.6.1", "structure_from": "rev-vdW-DF2", "calculation": "lattice dynamics at Γ", "values": {"highest phonon at Γ without LO–TO splitting": 1296}, "minus_measured": {"highest phonon at Γ without LO–TO splitting": -36}}, {"method": "revPBE+D3", "program": "our DFT code", "structure_from": "revPBE+D3", "calculation": "lattice dynamics at Γ", "values": {"highest phonon at Γ without LO–TO splitting": 1314}, "minus_measured": {"highest phonon at Γ without LO–TO splitting": -18}, "vCPU_hours": 0.0011, "longest_run": "Our DFT code, revPBE+D3 DFPT Γ-point phonons with their ground state (2 atoms, 9×9×9 k-mesh): 1 s on 4 vCPUs (Intel Xeon)"}, {"method": "rVV10", "program": "VASP 6.6.1", "structure_from": "rVV10", "calculation": "lattice dynamics at Γ", "values": {"highest phonon at Γ without LO–TO splitting": 1283}, "minus_measured": {"highest phonon at Γ without LO–TO splitting": -49}}, {"method": "vdW-DF-cx", "program": "VASP 6.6.1", "structure_from": "vdW-DF-cx", "calculation": "lattice dynamics at Γ", "values": {"highest phonon at Γ without LO–TO splitting": 1299}, "minus_measured": {"highest phonon at Γ without LO–TO splitting": -33}}, {"method": "vdW-DF2", "program": "VASP 6.6.1", "structure_from": "vdW-DF2", "calculation": "lattice dynamics at Γ", "values": {"highest phonon at Γ without LO–TO splitting": 1259}, "minus_measured": {"highest phonon at Γ without LO–TO splitting": -73}}, {"method": "vdW-DF3-opt2", "program": "VASP 6.6.1", "structure_from": "vdW-DF3-opt2", "calculation": "lattice dynamics at Γ", "values": {"highest phonon at Γ without LO–TO splitting": 1298}, "minus_measured": {"highest phonon at Γ without LO–TO splitting": -34}}], "meta-GGAs": [{"method": "LAK", "program": "VASP 6.6.1", "structure_from": "LAK", "calculation": "lattice dynamics at Γ", "values": {"highest phonon at Γ without LO–TO splitting": 1342}, "minus_measured": {"highest phonon at Γ without LO–TO splitting": 10}}, {"method": "MS2", "program": "VASP 6.6.1", "structure_from": "MS2", "calculation": "lattice dynamics at Γ", "values": {"highest phonon at Γ without LO–TO splitting": 1366}, "minus_measured": {"highest phonon at Γ without LO–TO splitting": 34}}, {"method": "OFR2", "program": "VASP 6.6.1", "structure_from": "OFR2", "calculation": "lattice dynamics at Γ", "values": {"highest phonon at Γ without LO–TO splitting": 1298}, "minus_measured": {"highest phonon at Γ without LO–TO splitting": -34}}, {"method": "revTPSS", "program": "VASP 6.6.1", "structure_from": "revTPSS", "calculation": "lattice dynamics at Γ", "values": {"highest phonon at Γ without LO–TO splitting": 1301}, "minus_measured": {"highest phonon at Γ without LO–TO splitting": -31}}, {"method": "r²SCAN", "program": "our DFT code", "structure_from": "r²SCAN", "calculation": "lattice dynamics at Γ", "values": {"highest phonon at Γ without LO–TO splitting": 1324}, "minus_measured": {"highest phonon at Γ without LO–TO splitting": -8}, "vCPU_hours": 0.0011, "longest_run": "Our DFT code, r²SCAN DFPT Γ-point phonons with their ground state (2 atoms, 9×9×9 k-mesh): 1 s on 4 vCPUs (Intel Xeon)"}, {"method": "r²SCAN+D3", "program": "our DFT code", "structure_from": "r²SCAN+D3", "calculation": "lattice dynamics at Γ", "values": {"highest phonon at Γ without LO–TO splitting": 1332}, "minus_measured": {"highest phonon at Γ without LO–TO splitting": 0}, "vCPU_hours": 0.0011, "longest_run": "Our DFT code, r²SCAN+D3 DFPT Γ-point phonons with their ground state (2 atoms, 9×9×9 k-mesh): 1 s on 4 vCPUs (Intel Xeon)"}, {"method": "r²SCAN+D4", "program": "our DFT code", "structure_from": "r²SCAN+D4", "calculation": "lattice dynamics at Γ", "values": {"highest phonon at Γ without LO–TO splitting": 1330}, "minus_measured": {"highest phonon at Γ without LO–TO splitting": -2}, "vCPU_hours": 0.0022, "longest_run": "Our DFT code, r²SCAN+D4 finite-difference Γ-point phonons with their ground state (2 atoms, 9×9×9 k-mesh): 2 s on 4 vCPUs (Intel Xeon)"}, {"method": "r²SCAN+rVV10", "program": "our DFT code", "structure_from": "r²SCAN+rVV10", "calculation": "lattice dynamics at Γ", "values": {"highest phonon at Γ without LO–TO splitting": 1326}, "minus_measured": {"highest phonon at Γ without LO–TO splitting": -6}, "vCPU_hours": 0.0033, "longest_run": "Our DFT code, r²SCAN+rVV10 finite-difference Γ-point phonons with their ground state (2 atoms, 9×9×9 k-mesh): 3 s on 4 vCPUs (Intel Xeon)"}, {"method": "r²SCAN-L", "program": "VASP 6.6.1", "structure_from": "r²SCAN-L", "calculation": "lattice dynamics at Γ", "values": {"highest phonon at Γ without LO–TO splitting": 1296}, "minus_measured": {"highest phonon at Γ without LO–TO splitting": -36}}, {"method": "SCAN", "program": "VASP 6.6.1", "structure_from": "SCAN", "calculation": "lattice dynamics at Γ", "values": {"highest phonon at Γ without LO–TO splitting": 1343}, "minus_measured": {"highest phonon at Γ without LO–TO splitting": 11}}], "hybrid functionals": [{"method": "B3LYP", "program": "our DFT code", "structure_from": "B3LYP", "calculation": "lattice dynamics at Γ", "values": {"highest phonon at Γ without LO–TO splitting": 1339}, "minus_measured": {"highest phonon at Γ without LO–TO splitting": 7}, "vCPU_hours": 0.049, "longest_run": "Our DFT code, B3LYP DFPT Γ-point phonons with their ground state (2 atoms, 9×9×9 k-mesh): 11 s on 16 vCPUs (Intel Xeon)"}, {"method": "HSE06", "program": "our DFT code", "structure_from": "HSE06", "calculation": "lattice dynamics at Γ", "values": {"highest phonon at Γ without LO–TO splitting": 1372}, "minus_measured": {"highest phonon at Γ without LO–TO splitting": 40}, "vCPU_hours": 0.053, "longest_run": "Our DFT code, HSE06 DFPT Γ-point phonons with their ground state (2 atoms, 9×9×9 k-mesh): 12 s on 16 vCPUs (Intel Xeon)"}, {"method": "HSE06+D3", "program": "our DFT code", "structure_from": "HSE06+D3", "calculation": "lattice dynamics at Γ", "values": {"highest phonon at Γ without LO–TO splitting": 1386}, "minus_measured": {"highest phonon at Γ without LO–TO splitting": 54}, "vCPU_hours": 0.067, "longest_run": "Our DFT code, HSE06+D3 DFPT Γ-point phonons with their ground state (2 atoms, 9×9×9 k-mesh): 15 s on 16 vCPUs (Intel Xeon)"}, {"method": "HSEsol", "program": "our DFT code", "structure_from": "HSEsol", "calculation": "lattice dynamics at Γ", "values": {"highest phonon at Γ without LO–TO splitting": 1382}, "minus_measured": {"highest phonon at Γ without LO–TO splitting": 50}, "vCPU_hours": 0.17, "longest_run": "Our DFT code, HSEsol DFPT Γ-point phonons with their ground state (2 atoms, 9×9×9 k-mesh): 39 s on 16 vCPUs (Intel Xeon)"}, {"method": "PBE0", "program": "our DFT code", "structure_from": "PBE0", "calculation": "lattice dynamics at Γ", "values": {"highest phonon at Γ without LO–TO splitting": 1375}, "minus_measured": {"highest phonon at Γ without LO–TO splitting": 43}, "vCPU_hours": 0.027, "longest_run": "Our DFT code, PBE0 DFPT Γ-point phonons with their ground state (2 atoms, 9×9×9 k-mesh): 6 s on 16 vCPUs (Intel Xeon)"}, {"method": "r²SCAN0", "program": "our DFT code", "structure_from": "r²SCAN0", "calculation": "lattice dynamics at Γ", "values": {"highest phonon at Γ without LO–TO splitting": 1390}, "minus_measured": {"highest phonon at Γ without LO–TO splitting": 58}, "vCPU_hours": 0.08, "longest_run": "Our DFT code, r²SCAN0 DFPT Γ-point phonons with their ground state (2 atoms, 9×9×9 k-mesh): 18 s on 16 vCPUs (Intel Xeon)"}, {"method": "r²SCANh", "program": "our DFT code", "structure_from": "r²SCANh", "calculation": "lattice dynamics at Γ", "values": {"highest phonon at Γ without LO–TO splitting": 1351}, "minus_measured": {"highest phonon at Γ without LO–TO splitting": 19}, "vCPU_hours": 0.018, "longest_run": "Our DFT code, r²SCANh DFPT Γ-point phonons with their ground state (2 atoms, 9×9×9 k-mesh): 4 s on 16 vCPUs (Intel Xeon)"}]}}